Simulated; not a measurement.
{"formula": "V2O3", "space_group": "R-3c", "property": "formation and cohesive energy", "units": {"formation energy": "eV per atom", "cohesive energy": "eV per atom"}, "notes": ["A measured enthalpy of formation is usually for about 298 K, and from the elements in their standard states. It includes zero-point motion and the heat that the compound and its elements take up from 0 K, which a calculated formation energy leaves out.", "The measured volume is a single paper's, mostly at room temperature, and other papers' can differ from it by 1 or 2%.", "The starting structure is a measured one from the Crystallography Open Database, with 10 atoms in the primitive cell.", "The ground states with a U are in PBE+U (U = 2.4 eV on V) and r²SCAN+U (U = 1 eV on V).", "Each ground state has the lowest of a few collinear magnetic orders, which needn't be the real crystal's.", "A method without structure_from relaxed the crystal itself. Its time sums all of its runs on this crystal, with any search of magnetic orders. A method with structure_from starts from that ground state, whose runs its time leaves out, and so does one with relaxed_again_from, which then relaxes the crystal by its own method. Runs on elements and free atoms, which many crystals share, are mostly left out too. Machines differ, so like runs' times can differ severalfold. K-points are counted before symmetry."], "notes_on_several_methods": [{"methods": ["BLYP", "PBE", "PBEsol", "revPBE", "RPBE", "BEEF-vdW", "optB86b-vdW", "optB88-vdW", "PBE+D3", "rev-vdW-DF2", "revPBE+D3", "rVV10", "vdW-DF-cx", "vdW-DF2", "vdW-DF3-opt2", "revTPSS", "r²SCAN", "r²SCAN+D3", "r²SCAN+D4", "r²SCAN+rVV10"], "note": "The ground state's runs didn't search the filling of the open d or f shell, so a state of lower energy, perhaps with a gap, may have been missed."}], "measured": [{"quantity": "enthalpy of formation", "value": -2.526, "conditions": "at room temperature, taken here to be of the form with space group R-3c", "source": "quoted by Friedrich et al., arXiv:1811.08952, 2018"}, {"quantity": "cohesive energy", "value": 6.22, "conditions": "as an enthalpy, which we made from the first enthalpy of formation above and the elements' measured enthalpies of atomisation at 298 K", "source": "for the elements, McBride et al., NASA Glenn Coefficients for Calculating Thermodynamic Properties of Individual Species, 2002; Cox et al., CODATA Key Values for Thermodynamics, 1989", "remark": "Vibrations, and the free atoms' spin–orbit coupling, usually put such a value below the cohesive energy that is calculated without them, most of all with light or with heavy elements."}], "calculated": {"learned potentials": [{"method": "PET-OMATPES (a learned potential that was trained on r²SCAN), at its own relaxed structure and not DFT's", "program": "UPET 0.3.1; MACE 0.3.16; ASE 3.30", "values": {"formation energy": -2.605}, "minus_measured": {"formation energy": -0.079}, "vCPU_hours": 0.76, "longest_run": "The learned potentials MACE-MPA-0, PET-MAD, PET-OMat and PET-OMATPES, relaxation in each (32 atoms): 75 s on 4 vCPUs (AMD EPYC)"}], "the local density approximation": [{"method": "LDA", "program": "our DFT code", "notes": ["Its PAW files were made for PBE, and in tests two programs' LDA formation energies typically differed by 0.01 eV per atom, and by 0.02 in oxides."], "values": {"formation energy": -2.646}, "minus_measured": {"formation energy": -0.12}, "volume_above_measured_percent": -10.4, "magnetic_order": "none", "vCPU_hours": 6.6, "longest_run": "Our DFT code, LDA relaxation, unconverged (20 atoms, 200 k-points, spin-polarised, 33 steps): 8.0 min on 16 vCPUs (AMD EPYC)"}], "GGAs": [{"method": "BLYP", "program": "our DFT code", "values": {"formation energy": -2.407}, "minus_measured": {"formation energy": 0.119}, "volume_above_measured_percent": 3.6, "magnetic_order": "antiferromagnetic, undecided", "vCPU_hours": 4.2, "longest_run": "Our DFT code, BLYP single point (10 atoms, 1,024 k-points, spin-polarised): 3.2 min on 4 vCPUs (AMD EPYC)"}, {"method": "PBE", "program": "VASP 6.6.1", "values": {"formation energy": -2.276}, "minus_measured": {"formation energy": 0.25}, "volume_above_measured_percent": 0.0, "magnetic_order": "antiferromagnetic"}, {"method": "PBE", "program": "our DFT code", "values": {"formation energy": -2.269}, "minus_measured": {"formation energy": 0.257}, "volume_above_measured_percent": -0.1, "magnetic_order": "antiferromagnetic", "vCPU_hours": 17, "longest_run": "Our DFT code, PBE relaxation (20 atoms, 200 k-points, spin-polarised, 8 steps): 8.2 min on 16 vCPUs (Intel Xeon)"}, {"method": "PBEsol", "program": "our DFT code", "values": {"formation energy": -2.365}, "minus_measured": {"formation energy": 0.161}, "volume_above_measured_percent": -5.2, "magnetic_order": "ferromagnetic", "vCPU_hours": 4.2, "longest_run": "Our DFT code, PBEsol relaxation (20 atoms, 200 k-points, spin-polarised, 10 steps): 3.6 min on 16 vCPUs (AMD EPYC)"}, {"method": "PBEsol", "program": "VASP 6.6.1", "values": {"formation energy": -2.374}, "minus_measured": {"formation energy": 0.152}, "volume_above_measured_percent": -5.1, "magnetic_order": "ferromagnetic"}, {"method": "revPBE", "program": "our DFT code", "values": {"formation energy": -2.121}, "minus_measured": {"formation energy": 0.405}, "volume_above_measured_percent": 2.2, "magnetic_order": "antiferromagnetic, undecided", "vCPU_hours": 4.9, "longest_run": "Our DFT code, revPBE relaxation (20 atoms, 200 k-points, spin-polarised, 10 steps): 4.2 min on 16 vCPUs (AMD EPYC)"}, {"method": "RPBE", "program": "our DFT code", "values": {"formation energy": -2.109}, "minus_measured": {"formation energy": 0.417}, "volume_above_measured_percent": 3.1, "magnetic_order": "antiferromagnetic, undecided", "vCPU_hours": 2.8, "longest_run": "Our DFT code, RPBE relaxation (20 atoms, 200 k-points, spin-polarised, 6 steps): 2.6 min on 16 vCPUs (AMD EPYC)"}], "GGAs with dispersion forces": [{"method": "BEEF-vdW", "program": "VASP 6.6.1", "values": {"formation energy": -2.285}, "minus_measured": {"formation energy": 0.241}, "volume_above_measured_percent": 2.3, "magnetic_order": "antiferromagnetic, undecided"}, {"method": "optB86b-vdW", "program": "VASP 6.6.1", "values": {"formation energy": -2.469}, "minus_measured": {"formation energy": 0.057}, "volume_above_measured_percent": -2.3, "magnetic_order": "antiferromagnetic, undecided"}, {"method": "optB88-vdW", "program": "VASP 6.6.1", "values": {"formation energy": -2.558}, "minus_measured": {"formation energy": -0.032}, "volume_above_measured_percent": -0.8, "magnetic_order": "antiferromagnetic"}, {"method": "PBE+D3", "program": "our DFT code", "values": {"formation energy": -2.278}, "minus_measured": {"formation energy": 0.248}, "volume_above_measured_percent": -2.5, "magnetic_order": "antiferromagnetic", "vCPU_hours": 4.1, "longest_run": "Our DFT code, PBE+D3 relaxation (20 atoms, 256 k-points, spin-polarised, 7 steps): 4.1 min on 16 vCPUs (Intel Xeon)"}, {"method": "rev-vdW-DF2", "program": "VASP 6.6.1", "values": {"formation energy": -2.454}, "minus_measured": {"formation energy": 0.072}, "volume_above_measured_percent": -2.1, "magnetic_order": "antiferromagnetic, undecided"}, {"method": "revPBE+D3", "program": "our DFT code", "values": {"formation energy": -2.145}, "minus_measured": {"formation energy": 0.381}, "volume_above_measured_percent": -2.6, "magnetic_order": "antiferromagnetic", "vCPU_hours": 16, "longest_run": "Our DFT code, revPBE+D3 relaxation (20 atoms, 200 k-points, spin-polarised, 9 steps): 13 min on 16 vCPUs (AMD EPYC)"}, {"method": "rVV10", "program": "VASP 6.6.1", "values": {"formation energy": -2.473}, "minus_measured": {"formation energy": 0.053}, "volume_above_measured_percent": 1.7, "magnetic_order": "antiferromagnetic"}, {"method": "vdW-DF-cx", "program": "VASP 6.6.1", "values": {"formation energy": -2.416}, "minus_measured": {"formation energy": 0.11}, "volume_above_measured_percent": -4.4, "magnetic_order": "ferromagnetic, undecided"}, {"method": "vdW-DF2", "program": "VASP 6.6.1", "values": {"formation energy": -2.598}, "minus_measured": {"formation energy": -0.072}, "volume_above_measured_percent": 6.4, "magnetic_order": "antiferromagnetic, undecided"}, {"method": "vdW-DF3-opt2", "program": "VASP 6.6.1", "values": {"formation energy": -2.49}, "minus_measured": {"formation energy": 0.036}, "volume_above_measured_percent": -3.6, "magnetic_order": "ferromagnetic, undecided"}, {"method": "BEEF-vdW, with its ensemble's spread", "program": "VASP 6.6.1", "relaxed_again_from": "r²SCAN+U", "magnetic_order_of_its_ground_state": "antiferromagnetic, undecided", "uncertainty_of_the_calculation": {"formation energy": 0.3}, "values": {"formation energy": -2.283}, "minus_measured": {"formation energy": 0.243}}], "meta-GGAs": [{"method": "LAK", "program": "VASP 6.6.1", "values": {"formation energy": -2.733}, "minus_measured": {"formation energy": -0.207}, "volume_above_measured_percent": 4.8, "magnetic_order": "antiferromagnetic, undecided", "notes_on_the_results": {"notes": ["Its formation energy is from bcc V (space group Im-3m, antiferromagnetic in LAK, unlike the real metal) and O₂ molecules."]}}, {"method": "MS2", "program": "VASP 6.6.1", "values": {"formation energy": -2.585}, "minus_measured": {"formation energy": -0.059}, "volume_above_measured_percent": 1.8, "magnetic_order": "antiferromagnetic, undecided"}, {"method": "revTPSS", "program": "VASP 6.6.1", "notes": ["In our tests this functional took one or more elements, which it isn't run on, to energies that seem too low by over 0.1 eV per atom. A compound could do the same."], "values": {"formation energy": -2.333}, "minus_measured": {"formation energy": 0.193}, "volume_above_measured_percent": -0.7, "magnetic_order": "antiferromagnetic, undecided"}, {"method": "r²SCAN", "program": "our DFT code", "values": {"formation energy": -2.653, "cohesive energy": 6.23}, "minus_measured": {"formation energy": -0.127, "cohesive energy": 0.01}, "volume_above_measured_percent": 0.3, "magnetic_order": "antiferromagnetic, undecided", "vCPU_hours": 5.0, "longest_run": "Our DFT code, r²SCAN relaxation (20 atoms, 200 k-points, spin-polarised, 8 steps): 3.2 min on 16 vCPUs (AMD EPYC)"}, {"method": "r²SCAN", "program": "VASP 6.6.1", "values": {"formation energy": -2.672, "cohesive energy": 6.21}, "minus_measured": {"formation energy": -0.146, "cohesive energy": -0.01}, "volume_above_measured_percent": 0.4, "magnetic_order": "antiferromagnetic, undecided"}, {"method": "r²SCAN", "program": "ABINIT 10.8.3", "notes": ["With this program's PAW files, the formation energies of some oxides, nitrides and fluorides lay 0.04 to 0.07 eV per atom from another program's in tests."], "values": {"formation energy": -2.63}, "minus_measured": {"formation energy": -0.104}, "volume_above_measured_percent": 0.9, "magnetic_order": "antiferromagnetic"}, {"method": "r²SCAN+D3", "program": "our DFT code", "values": {"formation energy": -2.656}, "minus_measured": {"formation energy": -0.13}, "volume_above_measured_percent": -0.8, "magnetic_order": "antiferromagnetic, undecided", "vCPU_hours": 6.0, "longest_run": "Our DFT code, r²SCAN+D3 relaxation (20 atoms, 200 k-points, spin-polarised, 12 steps): 3.8 min on 16 vCPUs (AMD EPYC)"}, {"method": "r²SCAN+D4", "program": "our DFT code", "values": {"formation energy": -2.702}, "minus_measured": {"formation energy": -0.176}, "volume_above_measured_percent": -0.5, "magnetic_order": "antiferromagnetic, undecided", "vCPU_hours": 6.5, "longest_run": "Our DFT code, r²SCAN+D4 relaxation (20 atoms, 200 k-points, spin-polarised, 9 steps): 4.7 min on 16 vCPUs (Intel Xeon)"}, {"method": "r²SCAN+rVV10", "program": "our DFT code", "values": {"formation energy": -2.703, "cohesive energy": 6.39}, "minus_measured": {"formation energy": -0.177, "cohesive energy": 0.17}, "volume_above_measured_percent": -0.6, "magnetic_order": "antiferromagnetic, undecided", "vCPU_hours": 9.5, "longest_run": "Our DFT code, r²SCAN+rVV10 relaxation (20 atoms, 200 k-points, spin-polarised, 9 steps): 5.0 min on 16 vCPUs (AMD EPYC)"}, {"method": "SCAN", "program": "VASP 6.6.1", "values": {"formation energy": -2.712}, "minus_measured": {"formation energy": -0.186}, "volume_above_measured_percent": 1.1, "magnetic_order": "antiferromagnetic, undecided", "notes_on_the_results": {"notes": ["Its formation energy is from bcc V (space group Im-3m, ferromagnetic in SCAN, unlike the real metal) and O₂ molecules."]}}], "functionals with a Hubbard U": [{"method": "PBE+U", "program": "our DFT code", "is_fitted_to_such_measurements": true, "notes": ["The reference energies of O₂, F₂, Cl₂ and each metal with a U, and most values of U, were fitted to measured formation enthalpies, which may have included this crystal's."], "values": {"formation energy": -2.476}, "minus_measured": {"formation energy": 0.05}, "volume_above_measured_percent": 5.7, "magnetic_order": "antiferromagnetic", "vCPU_hours": 5.4, "longest_run": "Our DFT code, PBE+U single point (20 atoms, 512 k-points, spin-polarised): 3.9 min on 16 vCPUs (Intel Xeon)"}, {"method": "r²SCAN+U", "program": "our DFT code", "is_fitted_to_such_measurements": true, "notes": ["The reference energies of O₂, F₂, Cl₂ and each metal with a U, and most values of U, were fitted to measured formation enthalpies, which may have included this crystal's."], "values": {"formation energy": -2.517}, "minus_measured": {"formation energy": 0.009}, "volume_above_measured_percent": 2.6, "magnetic_order": "antiferromagnetic, undecided", "vCPU_hours": 5.0, "longest_run": "Our DFT code, r²SCAN+U relaxation (10 atoms, 384 k-points, spin-polarised, 9 steps): 2.5 min on 16 vCPUs (Intel Xeon)"}], "hybrid functionals": [{"method": "HSE06", "program": "our DFT code", "values": {"formation energy": -2.77}, "minus_measured": {"formation energy": -0.244}, "volume_above_measured_percent": 1.8, "magnetic_order": "antiferromagnetic, undecided", "vCPU_hours": 89, "longest_run": "Our DFT code, HSE06 relaxation (20 atoms, 64 k-points, spin-polarised, 8 steps): 98 min on 16 vCPUs (Intel Xeon)", "notes_on_the_results": {"notes": ["Its formation energy is from bcc V (space group Im-3m, ferromagnetic in the lowest state that our search found in HSE06, unlike the real metal; the moments lower it by about 35 meV per atom) and O₂ molecules."]}}, {"method": "HSE06+D3", "program": "our DFT code", "values": {"formation energy": -2.72}, "minus_measured": {"formation energy": -0.194}, "volume_above_measured_percent": -0.6, "magnetic_order": "antiferromagnetic, undecided", "vCPU_hours": 84, "longest_run": "Our DFT code, HSE06+D3 relaxation (20 atoms, 64 k-points, spin-polarised, 8 steps): 82 min on 16 vCPUs (Intel Xeon)", "notes_on_the_results": {"notes": ["Its formation energy is from bcc V (space group Im-3m, ferromagnetic in the lowest state that our search found in HSE06+D3, unlike the real metal; the moments lower it by about 35 meV per atom) and O₂ molecules."]}}, {"method": "HSEsol", "program": "our DFT code", "values": {"formation energy": -2.806}, "minus_measured": {"formation energy": -0.28}, "volume_above_measured_percent": -0.9, "magnetic_order": "antiferromagnetic, undecided", "vCPU_hours": 111, "longest_run": "Our DFT code, HSEsol relaxation (20 atoms, 64 k-points, spin-polarised, 7 steps): 78 min on 16 vCPUs (Intel Xeon)", "notes_on_the_results": {"notes": ["Its formation energy is from bcc V (space group Im-3m, ferromagnetic in the lowest state that our search found in HSEsol, unlike the real metal) and O₂ molecules."]}}, {"method": "r²SCAN0", "program": "our DFT code", "values": {"formation energy": -3.119}, "minus_measured": {"formation energy": -0.593}, "volume_above_measured_percent": 1.4, "magnetic_order": "antiferromagnetic, undecided", "vCPU_hours": 95, "longest_run": "Our DFT code, r²SCAN0 single point (20 atoms, 64 k-points, spin-polarised): 72 min on 16 vCPUs (Intel Xeon)", "notes_on_the_results": {"notes": ["Its formation energy is from bcc V (space group Im-3m, ferromagnetic in the lowest state that our search found in r²SCAN0, unlike the real metal) and O₂ molecules."]}}]}, "without_a_value": [{"methods": ["AM05 in VASP"], "why": "It ran, and gave no value of this that we count. Its report says: Elemental O couldn't be calculated in AM05, so there is no formation energy."}, {"methods": ["r²SCAN-L in VASP"], "why": "Our set-up doesn't run it."}, {"methods": ["OFR2 in VASP"], "why": "Our set-up doesn't run it."}, {"methods": ["AFQMC on cohesion"], "why": "Our set-up doesn't run it: As it's set up here, AFQMC walks closed shells at one k-point, so it takes only an insulator without moments, and this crystal isn't one."}, {"methods": ["diffusion Monte Carlo on cohesion"], "why": "Our set-up doesn't run it: As it's set up here, diffusion Monte Carlo takes only an insulator without moments, and this crystal isn't one."}, {"methods": ["the RPA on formation and cohesion"], "why": "It gave no result. Started afresh, as the RPA's runs are, r²SCAN didn't reach the state that it was relaxed in. It changed one V atom's moment from 1.5 to 1.6 μB and the gap from 0.8 to 0.0 eV."}], "notes_on_the_results": {"notes_on_several_methods": [{"methods": ["LDA", "BEEF-vdW, with its ensemble's spread", "PBE+U", "r²SCAN+U"], "note": "Its relaxed structure has space group C2/c."}]}}